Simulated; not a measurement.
{"formula": "Ir", "space_group": "Fm-3m", "property": "formation and cohesive energy", "units": {"cohesive energy": "eV per atom"}, "notes": ["A measured cohesive energy includes spin–orbit coupling, which usually lowers it, and which matters only with heavier elements. Zero-point motion, which a calculated one leaves out, lowers it too, unless that has been taken out.", "The measured volume is a single paper's, mostly at room temperature, and other papers' can differ from it by 1 or 2%.", "The starting structure is a measured one from the Crystallography Open Database, with 1 atom in the primitive cell.", "A method without structure_from relaxed the crystal itself. Its time sums all of its runs on this crystal, with any search of magnetic orders. A method with structure_from starts from that ground state, whose runs its time leaves out, and so does one with relaxed_again_from, which then relaxes the crystal by its own method. Runs on elements and free atoms, which many crystals share, are mostly left out too. Machines differ, so like runs' times can differ severalfold. K-points are counted before symmetry."], "measured": [{"quantity": "cohesive energy", "value": 6.96, "conditions": "with the zero-point energy taken out", "source": "quoted by Jana and Śmiga, arXiv:2611.38481, 2026"}], "calculated": {"meta-GGAs": [{"method": "r²SCAN", "program": "our DFT code", "values": {"cohesive energy": 7.12}, "minus_measured": {"cohesive energy": 0.16}, "volume_above_measured_percent": 0.4, "magnetic_order": "none", "vCPU_hours": 0.038, "longest_run": "Our DFT code, r²SCAN single point (2 atoms, 2,048 k-points, spin-polarised, light settings): 9 s on 4 vCPUs (AMD EPYC)"}, {"method": "r²SCAN", "program": "VASP 6.6.1", "values": {"cohesive energy": 7.1}, "minus_measured": {"cohesive energy": 0.14}, "volume_above_measured_percent": 0.3, "magnetic_order": "none"}, {"method": "r²SCAN+rVV10", "program": "our DFT code", "values": {"cohesive energy": 7.6}, "minus_measured": {"cohesive energy": 0.64}, "volume_above_measured_percent": -0.4, "magnetic_order": "none", "vCPU_hours": 0.04, "longest_run": "Our DFT code, r²SCAN+rVV10 single point (2 atoms, 2,048 k-points, spin-polarised, light settings): 7 s on 4 vCPUs (AMD EPYC)"}]}}